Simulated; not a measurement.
{"formula": "AgGaSe2", "space_group": "I-42d", "property": "stiffness", "units": {"elastic constant C₁₁": "GPa", "elastic constant C₁₂": "GPa", "elastic constant C₁₃": "GPa", "elastic constant C₃₃": "GPa", "elastic constant C₄₄": "GPa", "elastic constant C₆₆": "GPa"}, "notes": ["The starting structure is a measured one from the Crystallography Open Database, with 8 atoms in the primitive cell.", "A method without structure_from relaxed the crystal itself. Its time sums all of its runs on this crystal, with any search of magnetic orders. A method with structure_from starts from that ground state, whose runs its time leaves out, and so does one with relaxed_again_from, which then relaxes the crystal by its own method. Runs on elements and free atoms, which many crystals share, are mostly left out too. Machines differ, so like runs' times can differ severalfold. K-points are counted before symmetry."], "measured": [{"quantity": "elastic constant C₁₁", "value": 80.1, "conditions": "by neutron scattering", "source": "quoted by Rodríguez Peña, thesis, 2019"}, {"quantity": "elastic constant C₁₂", "value": 51.6, "conditions": "by neutron scattering", "source": "quoted by Rodríguez Peña, thesis, 2019"}, {"quantity": "elastic constant C₁₃", "value": 52.6, "conditions": "by neutron scattering", "source": "quoted by Rodríguez Peña, thesis, 2019"}, {"quantity": "elastic constant C₃₃", "value": 70.7, "conditions": "by neutron scattering", "source": "quoted by Rodríguez Peña, thesis, 2019"}, {"quantity": "elastic constant C₄₄", "value": 21.2, "conditions": "by neutron scattering", "source": "quoted by Rodríguez Peña, thesis, 2019"}, {"quantity": "elastic constant C₆₆", "value": 24.7, "conditions": "by neutron scattering", "source": "quoted by Rodríguez Peña, thesis, 2019"}], "calculated": {"the local density approximation": [{"method": "LDA", "program": "our DFT code", "structure_from": "LDA", "calculation": "small strains", "values": {"elastic constant C₁₁": 87.6, "elastic constant C₁₂": 60.5, "elastic constant C₁₃": 58.3, "elastic constant C₃₃": 79.1, "elastic constant C₄₄": 25.9, "elastic constant C₆₆": 31.9}, "minus_measured": {"elastic constant C₁₁": 7.5, "elastic constant C₁₂": 8.9, "elastic constant C₁₃": 5.7, "elastic constant C₃₃": 8.4, "elastic constant C₄₄": 4.7, "elastic constant C₆₆": 7.2}, "vCPU_hours": 3.4, "longest_run": "Our DFT code, LDA relaxation in a fixed cell for the elastic constants (8 atoms, 12×12×12 k-mesh, 8 steps): 5.1 min on 16 vCPUs (Intel Xeon)"}], "GGAs": [{"method": "AM05", "program": "VASP 6.6.1", "structure_from": "AM05", "calculation": "small strains", "values": {"elastic constant C₁₁": 76.1, "elastic constant C₁₂": 49.3, "elastic constant C₁₃": 48.2, "elastic constant C₃₃": 68.8, "elastic constant C₄₄": 25.4, "elastic constant C₆₆": 29.5}, "minus_measured": {"elastic constant C₁₁": -4.0, "elastic constant C₁₂": -2.3, "elastic constant C₁₃": -4.4, "elastic constant C₃₃": -1.9, "elastic constant C₄₄": 4.2, "elastic constant C₆₆": 4.8}}, {"method": "BLYP", "program": "our DFT code", "structure_from": "BLYP", "calculation": "small strains", "values": {"elastic constant C₁₁": 58.7, "elastic constant C₁₂": 33.8, "elastic constant C₁₃": 34.0, "elastic constant C₃₃": 53.1, "elastic constant C₄₄": 23.7, "elastic constant C₆₆": 24.0}, "minus_measured": {"elastic constant C₁₁": -21.4, "elastic constant C₁₂": -17.8, "elastic constant C₁₃": -18.6, "elastic constant C₃₃": -17.6, "elastic constant C₄₄": 2.5, "elastic constant C₆₆": -0.7}, "vCPU_hours": 2.5, "longest_run": "Our DFT code, BLYP relaxation in a fixed cell for the elastic constants (8 atoms, 11×11×11 k-mesh, 6 steps): 3.0 min on 16 vCPUs (Intel Xeon)"}, {"method": "PBE", "program": "our DFT code", "structure_from": "PBE", "calculation": "small strains", "values": {"elastic constant C₁₁": 68.1, "elastic constant C₁₂": 43.1, "elastic constant C₁₃": 42.7, "elastic constant C₃₃": 61.1, "elastic constant C₄₄": 23.0, "elastic constant C₆₆": 26.2}, "minus_measured": {"elastic constant C₁₁": -12.0, "elastic constant C₁₂": -8.5, "elastic constant C₁₃": -9.9, "elastic constant C₃₃": -9.6, "elastic constant C₄₄": 1.8, "elastic constant C₆₆": 1.5}, "vCPU_hours": 1.9, "longest_run": "Our DFT code, PBE relaxation in a fixed cell for the elastic constants (8 atoms, 11×11×11 k-mesh, 6 steps): 2.0 min on 16 vCPUs (AMD EPYC)"}, {"method": "PBEsol", "program": "our DFT code", "structure_from": "PBEsol", "calculation": "small strains", "values": {"elastic constant C₁₁": 79.1, "elastic constant C₁₂": 53.5, "elastic constant C₁₃": 52.0, "elastic constant C₃₃": 70.8, "elastic constant C₄₄": 23.1, "elastic constant C₆₆": 29.0}, "minus_measured": {"elastic constant C₁₁": -1.0, "elastic constant C₁₂": 1.9, "elastic constant C₁₃": -0.6, "elastic constant C₃₃": 0.1, "elastic constant C₄₄": 1.9, "elastic constant C₆₆": 4.3}, "vCPU_hours": 2.4, "longest_run": "Our DFT code, PBEsol relaxation in a fixed cell for the elastic constants (8 atoms, 12×12×12 k-mesh, 7 steps): 3.3 min on 16 vCPUs (Intel Xeon)"}, {"method": "revPBE", "program": "our DFT code", "structure_from": "revPBE", "calculation": "small strains", "values": {"elastic constant C₁₁": 61.8, "elastic constant C₁₂": 37.0, "elastic constant C₁₃": 37.3, "elastic constant C₃₃": 55.8, "elastic constant C₄₄": 22.8, "elastic constant C₆₆": 24.6}, "minus_measured": {"elastic constant C₁₁": -18.3, "elastic constant C₁₂": -14.6, "elastic constant C₁₃": -15.3, "elastic constant C₃₃": -14.9, "elastic constant C₄₄": 1.6, "elastic constant C₆₆": -0.1}, "vCPU_hours": 3.2, "longest_run": "Our DFT code, revPBE relaxation in a fixed cell for the elastic constants (8 atoms, 11×11×11 k-mesh, 6 steps): 5.0 min on 16 vCPUs (AMD EPYC)"}, {"method": "RPBE", "program": "our DFT code", "structure_from": "RPBE", "calculation": "small strains", "values": {"elastic constant C₁₁": 59.6, "elastic constant C₁₂": 34.8, "elastic constant C₁₃": 35.4, "elastic constant C₃₃": 53.9, "elastic constant C₄₄": 22.6, "elastic constant C₆₆": 23.9}, "minus_measured": {"elastic constant C₁₁": -20.5, "elastic constant C₁₂": -16.8, "elastic constant C₁₃": -17.2, "elastic constant C₃₃": -16.8, "elastic constant C₄₄": 1.4, "elastic constant C₆₆": -0.8}, "vCPU_hours": 2.7, "longest_run": "Our DFT code, RPBE relaxation in a fixed cell for the elastic constants (8 atoms, 11×11×11 k-mesh, 5 steps): 3.4 min on 16 vCPUs (Intel Xeon)"}], "GGAs with dispersion forces": [{"method": "BEEF-vdW", "program": "VASP 6.6.1", "structure_from": "BEEF-vdW", "calculation": "small strains", "values": {"elastic constant C₁₁": 61.0, "elastic constant C₁₂": 37.8, "elastic constant C₁₃": 38.3, "elastic constant C₃₃": 53.5, "elastic constant C₄₄": 19.1, "elastic constant C₆₆": 22.2}, "minus_measured": {"elastic constant C₁₁": -19.1, "elastic constant C₁₂": -13.8, "elastic constant C₁₃": -14.3, "elastic constant C₃₃": -17.2, "elastic constant C₄₄": -2.1, "elastic constant C₆₆": -2.5}}, {"method": "optB86b-vdW", "program": "VASP 6.6.1", "structure_from": "optB86b-vdW", "calculation": "small strains", "values": {"elastic constant C₁₁": 70.4, "elastic constant C₁₂": 46.7, "elastic constant C₁₃": 47.5, "elastic constant C₃₃": 63.5, "elastic constant C₄₄": 13.4, "elastic constant C₆₆": 24.7}, "minus_measured": {"elastic constant C₁₁": -9.7, "elastic constant C₁₂": -4.9, "elastic constant C₁₃": -5.1, "elastic constant C₃₃": -7.2, "elastic constant C₄₄": -7.8, "elastic constant C₆₆": 0.0}}, {"method": "optB88-vdW", "program": "VASP 6.6.1", "structure_from": "optB88-vdW", "calculation": "small strains", "values": {"elastic constant C₁₁": 68.8, "elastic constant C₁₂": 46.6, "elastic constant C₁₃": 45.8, "elastic constant C₃₃": 60.7, "elastic constant C₄₄": 16.1, "elastic constant C₆₆": 24.7}, "minus_measured": {"elastic constant C₁₁": -11.3, "elastic constant C₁₂": -5.0, "elastic constant C₁₃": -6.8, "elastic constant C₃₃": -10.0, "elastic constant C₄₄": -5.1, "elastic constant C₆₆": 0.0}}, {"method": "PBE+D3", "program": "our DFT code", "structure_from": "PBE+D3", "calculation": "small strains", "values": {"elastic constant C₁₁": 73.2, "elastic constant C₁₂": 48.3, "elastic constant C₁₃": 49.0, "elastic constant C₃₃": 64.6, "elastic constant C₄₄": 14.7, "elastic constant C₆₆": 26.1}, "minus_measured": {"elastic constant C₁₁": -6.9, "elastic constant C₁₂": -3.3, "elastic constant C₁₃": -3.6, "elastic constant C₃₃": -6.1, "elastic constant C₄₄": -6.5, "elastic constant C₆₆": 1.4}, "vCPU_hours": 2.4, "longest_run": "Our DFT code, PBE+D3 relaxation in a fixed cell for the elastic constants (8 atoms, 12×12×12 k-mesh, 8 steps): 3.2 min on 16 vCPUs (AMD EPYC)"}, {"method": "rev-vdW-DF2", "program": "VASP 6.6.1", "structure_from": "rev-vdW-DF2", "calculation": "small strains", "values": {"elastic constant C₁₁": 70.6, "elastic constant C₁₂": 47.6, "elastic constant C₁₃": 47.0, "elastic constant C₃₃": 62.9, "elastic constant C₄₄": 16.6, "elastic constant C₆₆": 24.9}, "minus_measured": {"elastic constant C₁₁": -9.5, "elastic constant C₁₂": -4.0, "elastic constant C₁₃": -5.6, "elastic constant C₃₃": -7.8, "elastic constant C₄₄": -4.6, "elastic constant C₆₆": 0.2}}, {"method": "rVV10", "program": "VASP 6.6.1", "structure_from": "rVV10", "calculation": "small strains", "values": {"elastic constant C₁₁": 66.2, "elastic constant C₁₂": 43.7, "elastic constant C₁₃": 44.0, "elastic constant C₃₃": 59.2, "elastic constant C₄₄": 17.4, "elastic constant C₆₆": 23.5}, "minus_measured": {"elastic constant C₁₁": -13.9, "elastic constant C₁₂": -7.9, "elastic constant C₁₃": -8.6, "elastic constant C₃₃": -11.5, "elastic constant C₄₄": -3.8, "elastic constant C₆₆": -1.2}}, {"method": "vdW-DF2", "program": "VASP 6.6.1", "structure_from": "vdW-DF2", "calculation": "small strains", "values": {"elastic constant C₁₁": 54.5, "elastic constant C₁₂": 34.3, "elastic constant C₁₃": 34.1, "elastic constant C₃₃": 47.4, "elastic constant C₄₄": 18.1, "elastic constant C₆₆": 20.1}, "minus_measured": {"elastic constant C₁₁": -25.6, "elastic constant C₁₂": -17.3, "elastic constant C₁₃": -18.5, "elastic constant C₃₃": -23.3, "elastic constant C₄₄": -3.1, "elastic constant C₆₆": -4.6}}, {"method": "vdW-DF3-opt2", "program": "VASP 6.6.1", "structure_from": "vdW-DF3-opt2", "calculation": "small strains", "values": {"elastic constant C₁₁": 71.9, "elastic constant C₁₂": 48.8, "elastic constant C₁₃": 48.1, "elastic constant C₃₃": 64.1, "elastic constant C₄₄": 16.4, "elastic constant C₆₆": 25.2}, "minus_measured": {"elastic constant C₁₁": -8.2, "elastic constant C₁₂": -2.8, "elastic constant C₁₃": -4.5, "elastic constant C₃₃": -6.6, "elastic constant C₄₄": -4.8, "elastic constant C₆₆": 0.5}}], "meta-GGAs": [{"method": "MS2", "program": "VASP 6.6.1", "structure_from": "MS2", "calculation": "small strains", "values": {"elastic constant C₁₁": 74.1, "elastic constant C₁₂": 50.0, "elastic constant C₁₃": 49.1, "elastic constant C₃₃": 67.4, "elastic constant C₄₄": 17.3, "elastic constant C₆₆": 27.2}, "minus_measured": {"elastic constant C₁₁": -6.0, "elastic constant C₁₂": -1.6, "elastic constant C₁₃": -3.5, "elastic constant C₃₃": -3.3, "elastic constant C₄₄": -3.9, "elastic constant C₆₆": 2.5}}, {"method": "OFR2", "program": "VASP 6.6.1", "structure_from": "OFR2", "calculation": "small strains", "values": {"elastic constant C₁₁": 78.6, "elastic constant C₁₂": 53.8, "elastic constant C₁₃": 53.2, "elastic constant C₃₃": 70.8, "elastic constant C₄₄": 19.0, "elastic constant C₆₆": 27.5}, "minus_measured": {"elastic constant C₁₁": -1.5, "elastic constant C₁₂": 2.2, "elastic constant C₁₃": 0.6, "elastic constant C₃₃": 0.1, "elastic constant C₄₄": -2.2, "elastic constant C₆₆": 2.8}}, {"method": "r²SCAN", "program": "our DFT code", "structure_from": "r²SCAN", "calculation": "small strains", "values": {"elastic constant C₁₁": 76.5, "elastic constant C₁₂": 49.7, "elastic constant C₁₃": 49.9, "elastic constant C₃₃": 66.7, "elastic constant C₄₄": 20.6, "elastic constant C₆₆": 27.0}, "minus_measured": {"elastic constant C₁₁": -3.6, "elastic constant C₁₂": -1.9, "elastic constant C₁₃": -2.7, "elastic constant C₃₃": -4.0, "elastic constant C₄₄": -0.6, "elastic constant C₆₆": 2.3}, "vCPU_hours": 1.3, "longest_run": "Our DFT code, r²SCAN relaxation in a fixed cell for the elastic constants (8 atoms, 245 k-points, 5 steps): 89 s on 16 vCPUs (Intel Xeon)"}, {"method": "r²SCAN", "program": "VASP 6.6.1", "structure_from": "r²SCAN", "calculation": "small strains", "values": {"elastic constant C₁₁": 76.6, "elastic constant C₁₂": 49.6, "elastic constant C₁₃": 50.0, "elastic constant C₃₃": 66.8, "elastic constant C₄₄": 20.9, "elastic constant C₆₆": 27.3}, "minus_measured": {"elastic constant C₁₁": -3.5, "elastic constant C₁₂": -2.0, "elastic constant C₁₃": -2.6, "elastic constant C₃₃": -3.9, "elastic constant C₄₄": -0.3, "elastic constant C₆₆": 2.6}}, {"method": "r²SCAN+D3", "program": "our DFT code", "structure_from": "r²SCAN+D3", "calculation": "small strains", "values": {"elastic constant C₁₁": 79.0, "elastic constant C₁₂": 52.4, "elastic constant C₁₃": 52.6, "elastic constant C₃₃": 68.3, "elastic constant C₄₄": 16.7, "elastic constant C₆₆": 27.0}, "minus_measured": {"elastic constant C₁₁": -1.1, "elastic constant C₁₂": 0.8, "elastic constant C₁₃": 0.0, "elastic constant C₃₃": -2.4, "elastic constant C₄₄": -4.5, "elastic constant C₆₆": 2.3}, "vCPU_hours": 3.1, "longest_run": "Our DFT code, r²SCAN+D3 relaxation in a fixed cell for the elastic constants (8 atoms, 245 k-points, 5 steps): 4.8 min on 16 vCPUs (Intel Xeon)"}, {"method": "r²SCAN+D4", "program": "our DFT code", "structure_from": "r²SCAN+D4", "calculation": "small strains", "values": {"elastic constant C₁₁": 78.7, "elastic constant C₁₂": 52.1, "elastic constant C₁₃": 52.2, "elastic constant C₃₃": 68.1, "elastic constant C₄₄": 17.7, "elastic constant C₆₆": 27.0}, "minus_measured": {"elastic constant C₁₁": -1.4, "elastic constant C₁₂": 0.5, "elastic constant C₁₃": -0.4, "elastic constant C₃₃": -2.6, "elastic constant C₄₄": -3.5, "elastic constant C₆₆": 2.3}, "vCPU_hours": 1.7, "longest_run": "Our DFT code, r²SCAN+D4 relaxation in a fixed cell for the elastic constants (8 atoms, 245 k-points, 8 steps): 3.2 min on 16 vCPUs (Intel Xeon)"}, {"method": "r²SCAN+rVV10", "program": "our DFT code", "structure_from": "r²SCAN+rVV10", "calculation": "small strains", "values": {"elastic constant C₁₁": 78.9, "elastic constant C₁₂": 52.4, "elastic constant C₁₃": 53.0, "elastic constant C₃₃": 68.3, "elastic constant C₄₄": 14.8, "elastic constant C₆₆": 26.6}, "minus_measured": {"elastic constant C₁₁": -1.2, "elastic constant C₁₂": 0.8, "elastic constant C₁₃": 0.4, "elastic constant C₃₃": -2.4, "elastic constant C₄₄": -6.4, "elastic constant C₆₆": 1.9}, "vCPU_hours": 3.5, "longest_run": "Our DFT code, r²SCAN+rVV10 relaxation in a fixed cell for the elastic constants (8 atoms, 245 k-points, 8 steps): 7.2 min on 16 vCPUs (Intel Xeon)"}, {"method": "SCAN", "program": "VASP 6.6.1", "structure_from": "SCAN", "calculation": "small strains", "values": {"elastic constant C₁₁": 78.0, "elastic constant C₁₂": 49.7, "elastic constant C₁₃": 51.0, "elastic constant C₃₃": 70.7, "elastic constant C₄₄": 21.4, "elastic constant C₆₆": 29.1}, "minus_measured": {"elastic constant C₁₁": -2.1, "elastic constant C₁₂": -1.9, "elastic constant C₁₃": -1.6, "elastic constant C₃₃": 0.0, "elastic constant C₄₄": 0.2, "elastic constant C₆₆": 4.4}}], "hybrid functionals": [{"method": "B3LYP", "program": "our DFT code", "structure_from": "B3LYP", "calculation": "small strains in a hybrid", "notes": ["Our DFT code strained the relaxed crystal in B3LYP. Its stresses are corrected for a coarse k-mesh by runs of r²SCAN."], "values": {"elastic constant C₁₁": 66.8, "elastic constant C₁₂": 38.1, "elastic constant C₁₃": 39.2, "elastic constant C₃₃": 60.5, "elastic constant C₄₄": 26.2, "elastic constant C₆₆": 26.7}, "minus_measured": {"elastic constant C₁₁": -13.3, "elastic constant C₁₂": -13.5, "elastic constant C₁₃": -13.4, "elastic constant C₃₃": -10.2, "elastic constant C₄₄": 5.0, "elastic constant C₆₆": 2.0}, "vCPU_hours": 4.4, "longest_run": "Our DFT code, B3LYP relaxation in a fixed cell for the elastic constants (8 atoms, 75 k-points, 4 steps): 5.1 min on 16 vCPUs (AMD EPYC)"}, {"method": "HSE06", "program": "our DFT code", "structure_from": "HSE06", "calculation": "small strains in HSE06", "notes": ["Our DFT code strained the relaxed crystal in HSE06. Its stresses are corrected for a coarse k-mesh by runs of r²SCAN."], "values": {"elastic constant C₁₁": 74.3, "elastic constant C₁₂": 45.9, "elastic constant C₁₃": 46.6, "elastic constant C₃₃": 66.4, "elastic constant C₄₄": 25.1, "elastic constant C₆₆": 28.1}, "minus_measured": {"elastic constant C₁₁": -5.8, "elastic constant C₁₂": -5.7, "elastic constant C₁₃": -6.0, "elastic constant C₃₃": -4.3, "elastic constant C₄₄": 3.9, "elastic constant C₆₆": 3.4}, "vCPU_hours": 10, "longest_run": "Our DFT code, HSE06 relaxation in a fixed cell for the elastic constants (8 atoms, 75 k-points, 6 steps): 15 min on 16 vCPUs (AMD EPYC)"}, {"method": "HSEsol", "program": "our DFT code", "structure_from": "HSEsol", "calculation": "small strains in a hybrid", "notes": ["Our DFT code strained the relaxed crystal in HSEsol. Its stresses are corrected for a coarse k-mesh by runs of r²SCAN."], "values": {"elastic constant C₁₁": 83.1, "elastic constant C₁₂": 53.9, "elastic constant C₁₃": 53.7, "elastic constant C₃₃": 73.8, "elastic constant C₄₄": 25.8, "elastic constant C₆₆": 30.4}, "minus_measured": {"elastic constant C₁₁": 3.0, "elastic constant C₁₂": 2.3, "elastic constant C₁₃": 1.1, "elastic constant C₃₃": 3.1, "elastic constant C₄₄": 4.6, "elastic constant C₆₆": 5.7}, "vCPU_hours": 7.7, "longest_run": "Our DFT code, HSEsol relaxation in a fixed cell for the elastic constants (8 atoms, 75 k-points, 8 steps): 8.7 min on 16 vCPUs (AMD EPYC)"}, {"method": "PBE0", "program": "our DFT code", "structure_from": "PBE0", "calculation": "small strains in a hybrid", "notes": ["Our DFT code strained the relaxed crystal in PBE0. Its stresses are corrected for a coarse k-mesh by runs of r²SCAN."], "values": {"elastic constant C₁₁": 75.3, "elastic constant C₁₂": 46.6, "elastic constant C₁₃": 47.4, "elastic constant C₃₃": 67.1, "elastic constant C₄₄": 25.1, "elastic constant C₆₆": 28.2}, "minus_measured": {"elastic constant C₁₁": -4.8, "elastic constant C₁₂": -5.0, "elastic constant C₁₃": -5.2, "elastic constant C₃₃": -3.6, "elastic constant C₄₄": 3.9, "elastic constant C₆₆": 3.5}, "vCPU_hours": 8.0, "longest_run": "Our DFT code, PBE0 relaxation in a fixed cell for the elastic constants (8 atoms, 75 k-points, 6 steps): 11 min on 16 vCPUs (AMD EPYC)"}, {"method": "r²SCAN0", "program": "our DFT code", "structure_from": "r²SCAN0", "calculation": "small strains in a hybrid", "notes": ["Our DFT code strained the relaxed crystal in r²SCAN0. Its stresses are corrected for a coarse k-mesh by runs of r²SCAN."], "values": {"elastic constant C₁₁": 79.8, "elastic constant C₁₂": 50.5, "elastic constant C₁₃": 51.5, "elastic constant C₃₃": 70.0, "elastic constant C₄₄": 23.8, "elastic constant C₆₆": 28.0}, "minus_measured": {"elastic constant C₁₁": -0.3, "elastic constant C₁₂": -1.1, "elastic constant C₁₃": -1.1, "elastic constant C₃₃": -0.7, "elastic constant C₄₄": 2.6, "elastic constant C₆₆": 3.3}, "vCPU_hours": 7.6, "longest_run": "Our DFT code, r²SCAN0 relaxation in a fixed cell for the elastic constants (8 atoms, 75 k-points, 6 steps): 9.6 min on 16 vCPUs (AMD EPYC)"}, {"method": "r²SCANh", "program": "our DFT code", "structure_from": "r²SCANh", "calculation": "small strains in a hybrid", "notes": ["Our DFT code strained the relaxed crystal in r²SCANh. Its stresses are corrected for a coarse k-mesh by runs of r²SCAN."], "values": {"elastic constant C₁₁": 77.8, "elastic constant C₁₂": 50.1, "elastic constant C₁₃": 50.4, "elastic constant C₃₃": 68.2, "elastic constant C₄₄": 21.7, "elastic constant C₆₆": 27.4}, "minus_measured": {"elastic constant C₁₁": -2.3, "elastic constant C₁₂": -1.5, "elastic constant C₁₃": -2.2, "elastic constant C₃₃": -2.5, "elastic constant C₄₄": 0.5, "elastic constant C₆₆": 2.7}, "vCPU_hours": 4.6, "longest_run": "Our DFT code, r²SCANh relaxation in a fixed cell for the elastic constants (8 atoms, 75 k-points, 5 steps): 5.9 min on 16 vCPUs (AMD EPYC)"}]}, "without_a_value": [{"methods": ["small strains, on revPBE+D3 in our DFT code"], "why": "It ran, and gave no value of this that we count. Its report says: Stiffness: a strain of about 1% moves atoms by up to 0.30 Å, too far for the stresses to be taken as linear in it, so there are no reliable elastic constants."}, {"methods": ["small strains, on vdW-DF-cx in VASP"], "why": "It ran, and gave no value of this that we count. Its report says: Stiffness: a strain of about 1% moves atoms by up to 0.18 Å, too far for the stresses to be taken as linear in it, so there are no reliable elastic constants."}, {"methods": ["small strains, on LAK in VASP"], "why": "It ran, and gave no value of this that we count. Its report says: Stiffness: no reliable result. Two cells with opposite strains lie on average 0.09 meV per atom lower than they would if their stress were linear in the strain, so the stresses give no reliable elastic constants. That happens where the atoms are about to shift off their places, and any strain of that kind tips them."}, {"methods": ["small strains in HSE06, on HSE06+D3 in our DFT code"], "why": "It ran, and gave no value of this that we count. Its report says: There are no elastic constants in HSE06+D3. The strained cells are first relaxed in r²SCAN+rVV10, from the hybrid's structure. There a strain of about 1% moves atoms by up to 0.21 Å, too far for the stresses to be taken as linear in it. So in that functional, and at that lattice, the crystal is very soft along that motion, or unstable."}, {"methods": ["small strains, on revTPSS in VASP"], "why": "It ran, and gave no value of this that we count. Its report says: Stiffness: a strain of about 1% moves atoms by up to 0.24 Å, too far for the stresses to be taken as linear in it, so there are no reliable elastic constants."}]}